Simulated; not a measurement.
{"formula": "HfB2", "space_group": "P6/mmm", "property": "formation and cohesive energy", "units": {"formation energy": "eV per atom", "cohesive energy": "eV per atom"}, "notes": ["A measured enthalpy of formation is usually for about 298 K, and from the elements in their standard states. It includes zero-point motion and the heat that the compound and its elements take up from 0 K, which a calculated formation energy leaves out.", "The measured volume is a single paper's, mostly at room temperature, and other papers' can differ from it by 1 or 2%.", "The starting structure is a measured one from the Crystallography Open Database, with 3 atoms in the primitive cell.", "A method without structure_from relaxed the crystal itself. Its time sums all of its runs on this crystal, with any search of magnetic orders. A method with structure_from starts from that ground state, whose runs its time leaves out, and so does one with relaxed_again_from, which then relaxes the crystal by its own method. Runs on elements and free atoms, which many crystals share, are mostly left out too. Machines differ, so like runs' times can differ severalfold. K-points are counted before symmetry."], "notes_on_several_methods": [{"methods": ["r²SCAN in our DFT code", "r²SCAN in VASP 6.6.1", "r²SCAN+rVV10", "r²SCAN+rVV10, corrected for spin–orbit coupling", "r²SCAN, corrected for spin–orbit coupling"], "note": "In tests, the formation energies of hafnium's oxides and nitrides differed by up to 0.07 eV per atom between programs that used the same functional."}], "measured": [{"quantity": "enthalpy of formation", "value": -1.135, "conditions": "at 298 K, by fluorine bomb calorimetry, taken here to be of the form with space group P6/mmm", "source": "quoted by Colinet and Tedenac, Crystals, 2015"}, {"quantity": "cohesive energy", "value": 7.18, "conditions": "as an enthalpy, which we made from the first enthalpy of formation above and the elements' measured enthalpies of atomisation at 298 K", "source": "for the elements, Li, A Compendium of Geochemistry, 2000, Table I-2, mostly from the NBS tables of 1982; Cox et al., CODATA Key Values for Thermodynamics, 1989", "remark": "Vibrations, and the free atoms' spin–orbit coupling, usually put such a value below the cohesive energy that is calculated without them, most of all with light or with heavy elements."}], "calculated": {"learned potentials": [{"method": "MACE-MPA-0 (a learned potential that was trained on PBE), at its own relaxed structure and not DFT's", "program": "UPET 0.3.1; MACE 0.3.16; ASE 3.30", "values": {"formation energy": -1.027}, "minus_measured": {"formation energy": 0.108}, "vCPU_hours": 0.17, "longest_run": "The learned potentials MACE-MPA-0, PET-MAD, PET-OMat and PET-OMATPES, relaxation in each (2 atoms): 31 s on 4 vCPUs (AMD EPYC)", "time_is_shared_with": ["PET-MAD", "PET-OMATPES", "PET-OMat"]}, {"method": "PET-MAD (a learned potential that was trained on r²SCAN), at its own relaxed structure and not DFT's", "program": "UPET 0.3.1; MACE 0.3.16; ASE 3.30", "values": {"formation energy": -1.082}, "minus_measured": {"formation energy": 0.053}, "vCPU_hours": 0.17, "longest_run": "The learned potentials MACE-MPA-0, PET-MAD, PET-OMat and PET-OMATPES, relaxation in each (2 atoms): 31 s on 4 vCPUs (AMD EPYC)", "time_is_shared_with": ["PET-OMATPES", "PET-OMat", "MACE-MPA-0"]}, {"method": "PET-OMat (a learned potential that was trained on PBE), at its own relaxed structure and not DFT's", "program": "UPET 0.3.1; MACE 0.3.16; ASE 3.30", "values": {"formation energy": -1.001}, "minus_measured": {"formation energy": 0.134}, "vCPU_hours": 0.17, "longest_run": "The learned potentials MACE-MPA-0, PET-MAD, PET-OMat and PET-OMATPES, relaxation in each (2 atoms): 31 s on 4 vCPUs (AMD EPYC)", "time_is_shared_with": ["PET-MAD", "PET-OMATPES", "MACE-MPA-0"]}, {"method": "PET-OMATPES (a learned potential that was trained on r²SCAN), at its own relaxed structure and not DFT's", "program": "UPET 0.3.1; MACE 0.3.16; ASE 3.30", "values": {"formation energy": -1.084}, "minus_measured": {"formation energy": 0.051}, "vCPU_hours": 0.17, "longest_run": "The learned potentials MACE-MPA-0, PET-MAD, PET-OMat and PET-OMATPES, relaxation in each (2 atoms): 31 s on 4 vCPUs (AMD EPYC)", "time_is_shared_with": ["PET-MAD", "PET-OMat", "MACE-MPA-0"]}], "the local density approximation": [{"method": "LDA", "program": "our DFT code", "notes": ["Its PAW files were made for PBE, and in tests two programs' LDA formation energies typically differed by 0.01 eV per atom, and by 0.02 in oxides."], "values": {"formation energy": -1.096}, "minus_measured": {"formation energy": 0.039}, "volume_above_measured_percent": -4.0, "vCPU_hours": 0.043, "longest_run": "Our DFT code, LDA relaxation (3 atoms, 8,379 k-points, 6 steps): 22 s on 4 vCPUs (AMD EPYC)"}], "GGAs": [{"method": "AM05", "program": "VASP 6.6.1", "values": {"formation energy": -1.092}, "minus_measured": {"formation energy": 0.043}, "volume_above_measured_percent": -1.8}, {"method": "BLYP", "program": "our DFT code", "values": {"formation energy": -0.873}, "minus_measured": {"formation energy": 0.262}, "volume_above_measured_percent": 3.3, "vCPU_hours": 0.049, "longest_run": "Our DFT code, BLYP relaxation (3 atoms, 8,379 k-points, 6 steps): 25 s on 4 vCPUs (Intel Xeon)"}, {"method": "PBE", "program": "VASP 6.6.1", "values": {"formation energy": -1.007}, "minus_measured": {"formation energy": 0.128}, "volume_above_measured_percent": 0.7}, {"method": "PBE", "program": "our DFT code", "values": {"formation energy": -1.008}, "minus_measured": {"formation energy": 0.127}, "volume_above_measured_percent": 0.5, "vCPU_hours": 0.03, "longest_run": "Our DFT code, PBE relaxation (3 atoms, 8,379 k-points, 6 steps): 14 s on 4 vCPUs (AMD EPYC)"}, {"method": "PBEsol", "program": "our DFT code", "values": {"formation energy": -1.081}, "minus_measured": {"formation energy": 0.054}, "volume_above_measured_percent": -1.8, "vCPU_hours": 0.034, "longest_run": "Our DFT code, PBEsol relaxation (3 atoms, 8,379 k-points, 6 steps): 14 s on 4 vCPUs (AMD EPYC)"}, {"method": "PBEsol", "program": "VASP 6.6.1", "values": {"formation energy": -1.078}, "minus_measured": {"formation energy": 0.057}, "volume_above_measured_percent": -1.5}, {"method": "revPBE", "program": "our DFT code", "values": {"formation energy": -0.988}, "minus_measured": {"formation energy": 0.147}, "volume_above_measured_percent": 1.8, "vCPU_hours": 0.038, "longest_run": "Our DFT code, revPBE relaxation (3 atoms, 8,379 k-points, 5 steps): 20 s on 4 vCPUs (AMD EPYC)"}, {"method": "RPBE", "program": "our DFT code", "values": {"formation energy": -0.98}, "minus_measured": {"formation energy": 0.155}, "volume_above_measured_percent": 2.3, "vCPU_hours": 0.03, "longest_run": "Our DFT code, RPBE relaxation (3 atoms, 8,379 k-points, 6 steps): 13 s on 4 vCPUs (AMD EPYC)"}], "GGAs with dispersion forces": [{"method": "BEEF-vdW", "program": "VASP 6.6.1", "values": {"formation energy": -1.011}, "minus_measured": {"formation energy": 0.124}, "volume_above_measured_percent": 0.6}, {"method": "optB86b-vdW", "program": "VASP 6.6.1", "values": {"formation energy": -1.048}, "minus_measured": {"formation energy": 0.087}, "volume_above_measured_percent": 0.0}, {"method": "optB88-vdW", "program": "VASP 6.6.1", "values": {"formation energy": -0.995}, "minus_measured": {"formation energy": 0.14}, "volume_above_measured_percent": 0.8}, {"method": "PBE+D3", "program": "our DFT code", "values": {"formation energy": -1.082}, "minus_measured": {"formation energy": 0.053}, "volume_above_measured_percent": -1.8, "vCPU_hours": 0.041, "longest_run": "Our DFT code, PBE+D3 relaxation (3 atoms, 8,379 k-points, 6 steps): 22 s on 4 vCPUs (AMD EPYC)"}, {"method": "rev-vdW-DF2", "program": "VASP 6.6.1", "values": {"formation energy": -1.037}, "minus_measured": {"formation energy": 0.098}, "volume_above_measured_percent": -0.2}, {"method": "revPBE+D3", "program": "our DFT code", "values": {"formation energy": -1.127}, "minus_measured": {"formation energy": 0.008}, "volume_above_measured_percent": -2.7, "vCPU_hours": 0.041, "longest_run": "Our DFT code, revPBE+D3 relaxation (3 atoms, 8,379 k-points, 6 steps): 20 s on 4 vCPUs (AMD EPYC)"}, {"method": "rVV10", "program": "VASP 6.6.1", "values": {"formation energy": -0.928}, "minus_measured": {"formation energy": 0.207}, "volume_above_measured_percent": 1.6}, {"method": "vdW-DF-cx", "program": "VASP 6.6.1", "values": {"formation energy": -1.079}, "minus_measured": {"formation energy": 0.056}, "volume_above_measured_percent": -0.5}, {"method": "vdW-DF2", "program": "VASP 6.6.1", "values": {"formation energy": -0.804}, "minus_measured": {"formation energy": 0.331}, "volume_above_measured_percent": 4.3}, {"method": "vdW-DF3-opt2", "program": "VASP 6.6.1", "values": {"formation energy": -1.042}, "minus_measured": {"formation energy": 0.093}, "volume_above_measured_percent": -0.5}, {"method": "BEEF-vdW, with its ensemble's spread", "program": "VASP 6.6.1", "relaxed_again_from": "r²SCAN", "uncertainty_of_the_calculation": {"formation energy": 0.11}, "values": {"formation energy": -1.011}, "minus_measured": {"formation energy": 0.124}}], "meta-GGAs": [{"method": "LAK", "program": "VASP 6.6.1", "values": {"formation energy": -1.03}, "minus_measured": {"formation energy": 0.105}, "volume_above_measured_percent": 1.5}, {"method": "MS2", "program": "VASP 6.6.1", "values": {"formation energy": -1.012}, "minus_measured": {"formation energy": 0.123}, "volume_above_measured_percent": -1.5}, {"method": "revTPSS", "program": "VASP 6.6.1", "notes": ["In our tests this functional took one or more elements, which it isn't run on, to energies that seem too low by over 0.1 eV per atom. A compound could do the same."], "values": {"formation energy": -1.12}, "minus_measured": {"formation energy": 0.015}, "volume_above_measured_percent": -1.4}, {"method": "r²SCAN", "program": "our DFT code", "values": {"formation energy": -1.07, "cohesive energy": 7.32}, "minus_measured": {"formation energy": 0.065, "cohesive energy": 0.14}, "volume_above_measured_percent": -0.2, "vCPU_hours": 0.056, "longest_run": "Our DFT code, r²SCAN relaxation (3 atoms, 8,379 k-points, 5 steps): 21 s on 4 vCPUs (AMD EPYC)"}, {"method": "r²SCAN", "program": "VASP 6.6.1", "values": {"formation energy": -1.086, "cohesive energy": 7.34}, "minus_measured": {"formation energy": 0.049, "cohesive energy": 0.16}, "volume_above_measured_percent": -0.2}, {"method": "r²SCAN", "program": "ABINIT 10.8.3", "values": {"formation energy": -1.081}, "minus_measured": {"formation energy": 0.054}, "volume_above_measured_percent": -0.2}, {"method": "r²SCAN+D3", "program": "our DFT code", "values": {"formation energy": -1.105}, "minus_measured": {"formation energy": 0.03}, "volume_above_measured_percent": -1.3, "vCPU_hours": 0.047, "longest_run": "Our DFT code, r²SCAN+D3 relaxation (3 atoms, 8,379 k-points, 6 steps): 20 s on 4 vCPUs (AMD EPYC)"}, {"method": "r²SCAN+D4", "program": "our DFT code", "values": {"formation energy": -1.103}, "minus_measured": {"formation energy": 0.032}, "volume_above_measured_percent": -1.1, "vCPU_hours": 0.044, "longest_run": "Our DFT code, r²SCAN+D4 relaxation (3 atoms, 8,379 k-points, 5 steps): 18 s on 4 vCPUs (AMD EPYC)"}, {"method": "r²SCAN+rVV10", "program": "our DFT code", "values": {"formation energy": -1.095, "cohesive energy": 7.53}, "minus_measured": {"formation energy": 0.04, "cohesive energy": 0.35}, "volume_above_measured_percent": -0.7, "vCPU_hours": 0.069, "longest_run": "Our DFT code, r²SCAN+rVV10 relaxation (3 atoms, 1,584 k-points, 5 steps): 11 s on 4 vCPUs (Intel Xeon)"}, {"method": "r²SCAN-L", "program": "VASP 6.6.1", "notes": ["In our tests this functional took one or more elements, which it isn't run on, to energies that seem too low by over 0.1 eV per atom. A compound could do the same."], "values": {"formation energy": -0.977}, "minus_measured": {"formation energy": 0.158}, "volume_above_measured_percent": 0.4}, {"method": "SCAN", "program": "VASP 6.6.1", "values": {"formation energy": -1.021}, "minus_measured": {"formation energy": 0.114}, "volume_above_measured_percent": -1.3}, {"method": "r²SCAN+rVV10, corrected for spin–orbit coupling", "program": "our DFT code", "structure_from": "r²SCAN+rVV10", "spin_orbit_shift_from": {"formation energy": "r²SCAN+rVV10+SOC in our DFT code", "cohesive energy": "r²SCAN+rVV10+SOC in our DFT code"}, "values": {"formation energy": -1.095}, "minus_measured": {"formation energy": 0.04}, "vCPU_hours": 0.053, "longest_run": "Our DFT code, r²SCAN+rVV10+SOC single point with density of states (3 atoms, 5,508 k-points): 12 s on 16 vCPUs (AMD EPYC)"}, {"method": "r²SCAN, corrected for spin–orbit coupling", "program": "our DFT code", "structure_from": "r²SCAN", "spin_orbit_shift_from": {"formation energy": "r²SCAN+SOC in our DFT code", "cohesive energy": "r²SCAN+SOC in our DFT code"}, "values": {"formation energy": -1.07}, "minus_measured": {"formation energy": 0.065}, "vCPU_hours": 0.044, "longest_run": "Our DFT code, r²SCAN+SOC single point with density of states (3 atoms, 5,508 k-points): 10 s on 16 vCPUs (AMD EPYC)"}], "hybrid functionals": [{"method": "B3LYP", "program": "our DFT code", "values": {"formation energy": -0.954}, "minus_measured": {"formation energy": 0.181}, "volume_above_measured_percent": 1.7, "vCPU_hours": 0.57, "longest_run": "Our DFT code, B3LYP relaxation (3 atoms, 900 k-points, 5 steps): 1.9 min on 16 vCPUs (Intel Xeon)"}, {"method": "HSE06", "program": "our DFT code", "values": {"formation energy": -1.087}, "minus_measured": {"formation energy": 0.048}, "volume_above_measured_percent": -0.4, "vCPU_hours": 0.29, "longest_run": "Our DFT code, HSE06 relaxation (3 atoms, 900 k-points, 4 steps): 51 s on 16 vCPUs (AMD EPYC)"}, {"method": "HSE06", "program": "VASP 6.6.1", "values": {"formation energy": -1.084}, "minus_measured": {"formation energy": 0.051}, "volume_above_measured_percent": -1.0}, {"method": "HSE06+D3", "program": "our DFT code", "values": {"formation energy": -1.192}, "minus_measured": {"formation energy": -0.057}, "volume_above_measured_percent": -3.4, "vCPU_hours": 0.41, "longest_run": "Our DFT code, HSE06+D3 relaxation (3 atoms, 900 k-points, 6 steps): 78 s on 16 vCPUs (AMD EPYC)"}, {"method": "HSEsol", "program": "our DFT code", "values": {"formation energy": -1.134}, "minus_measured": {"formation energy": 0.001}, "volume_above_measured_percent": -1.9, "vCPU_hours": 0.37, "longest_run": "Our DFT code, HSEsol relaxation (3 atoms, 900 k-points, 5 steps): 72 s on 16 vCPUs (AMD EPYC)"}, {"method": "PBE0", "program": "our DFT code", "values": {"formation energy": -1.087}, "minus_measured": {"formation energy": 0.048}, "volume_above_measured_percent": -0.4, "vCPU_hours": 0.41, "longest_run": "Our DFT code, PBE0 relaxation (3 atoms, 900 k-points, 4 steps): 80 s on 16 vCPUs (AMD EPYC)"}, {"method": "r²SCAN0", "program": "our DFT code", "values": {"formation energy": -1.124}, "minus_measured": {"formation energy": 0.011}, "volume_above_measured_percent": -0.8, "vCPU_hours": 1.2, "longest_run": "Our DFT code, r²SCAN0 relaxation (3 atoms, 900 k-points, 5 steps): 4.3 min on 16 vCPUs (Intel Xeon)"}, {"method": "r²SCANh", "program": "our DFT code", "values": {"formation energy": -1.093}, "minus_measured": {"formation energy": 0.042}, "volume_above_measured_percent": -0.4, "vCPU_hours": 0.3, "longest_run": "Our DFT code, r²SCANh relaxation (3 atoms, 900 k-points, 4 steps): 55 s on 16 vCPUs (AMD EPYC)"}, {"method": "HSE06, corrected for spin–orbit coupling", "program": "our DFT code", "structure_from": "HSE06", "spin_orbit_shift_from": {"formation energy": "r²SCAN+SOC in our DFT code"}, "values": {"formation energy": -1.087}, "minus_measured": {"formation energy": 0.048}, "vCPU_hours": 0.076, "longest_run": "Our DFT code, r²SCAN+SOC single point with density of states (3 atoms, 5,508 k-points): 17 s on 16 vCPUs (AMD EPYC)"}], "the RPA": [{"method": "RPA", "program": "VASP 6.6.1", "structure_from": "r²SCAN", "uncertainty_of_the_calculation": {"formation energy": 0.03, "cohesive energy": 0.1}, "notes": ["The RPA's orbitals, r²SCAN's and not PBEsol's, were chosen here partly because they matched measured energies and volumes slightly better, in tests that may have included this crystal."], "values": {"formation energy": -1.03, "cohesive energy": 6.87}, "minus_measured": {"formation energy": 0.1, "cohesive energy": -0.31}}]}, "without_a_value": [{"methods": ["OFR2 in VASP"], "why": "Our set-up doesn't run it."}, {"methods": ["AFQMC on cohesion, on r²SCAN in our DFT code"], "why": "Our set-up doesn't run it: AFQMC isn't set up for Hf, for want of an atomic dataset with which its Hartree–Fock and RPA parts are known to be sound."}, {"methods": ["diffusion Monte Carlo on cohesion, on r²SCAN in our DFT code"], "why": "Our set-up doesn't run it: This tool has no energy for a free atom of Hf."}]}